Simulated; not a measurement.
{"formula": "ZrZn2", "space_group": "Fd-3m", "property": "sound and Debye temperature", "units": {"Debye temperature": "K"}, "notes": ["The starting structure is a measured one from the Crystallography Open Database, with 6 atoms in the primitive cell.", "Each ground state has the lowest of a few collinear magnetic orders, which needn't be the real crystal's.", "A method without structure_from relaxed the crystal itself. Its time sums all of its runs on this crystal, with any search of magnetic orders. A method with structure_from starts from that ground state, whose runs its time leaves out, and so does one with relaxed_again_from, which then relaxes the crystal by its own method. Runs on elements and free atoms, which many crystals share, are mostly left out too. Machines differ, so like runs' times can differ severalfold. K-points are counted before symmetry."], "notes_on_several_methods": [{"methods": ["B3LYP, from the polycrystal's moduli", "HSE06+D3, from the polycrystal's moduli", "HSE06, from the polycrystal's moduli", "HSEsol, from the polycrystal's moduli", "PBE0, from the polycrystal's moduli", "r²SCANh, from the polycrystal's moduli"], "note": "Those differ slightly, which adds to the error of any difference between the runs, and can by itself fail a check."}], "caution": "Some of these results are doubtful; see the notes after them.", "measured": [{"quantity": "Debye temperature", "value": 340, "conditions": "roughly, from the low-temperature heat capacity, on a single crystal", "source": "Faißt et al., in a conference abstract"}], "calculated": {"the local density approximation": [{"method": "LDA, from the elastic constants", "program": "our DFT code", "structure_from": "LDA", "calculation": "Christoffel's equation for sound", "magnetic_order_of_its_ground_state": "ferromagnetic, undecided", "caution": "Some of these results are doubtful; see the notes after them.", "values": {"Debye temperature": 375}, "minus_measured": {"Debye temperature": 35}, "vCPU_hours": 2.5, "longest_run": "Our DFT code, LDA relaxation in a fixed cell for the elastic constants, with its SCF unconverged (6 atoms, 13×13×13 k-mesh, spin-polarised, 1 step): 4.6 min on 16 vCPUs (Intel Xeon)", "notes_on_the_results": {"notes": ["The constants are rough, as a strained cell's electrons converged only loosely."]}}], "GGAs": [{"method": "BLYP, from the elastic constants", "program": "our DFT code", "structure_from": "BLYP", "calculation": "Christoffel's equation for sound", "magnetic_order_of_its_ground_state": "ferromagnetic", "values": {"Debye temperature": 323}, "minus_measured": {"Debye temperature": -17}, "vCPU_hours": 0.53, "longest_run": "Our DFT code, BLYP relaxation in a fixed cell for the elastic constants (6 atoms, 13×13×13 k-mesh, spin-polarised, 3 steps): 67 s on 16 vCPUs (Intel Xeon)"}, {"method": "PBE, from the elastic constants", "program": "our DFT code", "structure_from": "PBE", "calculation": "Christoffel's equation for sound", "magnetic_order_of_its_ground_state": "ferromagnetic", "values": {"Debye temperature": 375}, "minus_measured": {"Debye temperature": 35}, "vCPU_hours": 0.61, "longest_run": "Our DFT code, PBE relaxation in a fixed cell for the elastic constants (6 atoms, 13×13×13 k-mesh, spin-polarised, 3 steps): 80 s on 16 vCPUs (Intel Xeon)"}, {"method": "PBEsol, from the elastic constants", "program": "our DFT code", "structure_from": "PBEsol", "calculation": "Christoffel's equation for sound", "magnetic_order_of_its_ground_state": "ferromagnetic", "values": {"Debye temperature": 386}, "minus_measured": {"Debye temperature": 46}, "vCPU_hours": 0.39, "longest_run": "Our DFT code, PBEsol relaxation in a fixed cell for the elastic constants (6 atoms, 13×13×13 k-mesh, spin-polarised, 3 steps): 39 s on 16 vCPUs (AMD EPYC)"}, {"method": "revPBE, from the elastic constants", "program": "our DFT code", "structure_from": "revPBE", "calculation": "Christoffel's equation for sound", "magnetic_order_of_its_ground_state": "ferromagnetic", "values": {"Debye temperature": 371}, "minus_measured": {"Debye temperature": 31}, "vCPU_hours": 0.52, "longest_run": "Our DFT code, revPBE relaxation in a fixed cell for the elastic constants (6 atoms, 13×13×13 k-mesh, spin-polarised, 3 steps): 63 s on 16 vCPUs (Intel Xeon)"}, {"method": "RPBE, from the elastic constants", "program": "our DFT code", "structure_from": "RPBE", "calculation": "Christoffel's equation for sound", "magnetic_order_of_its_ground_state": "ferromagnetic", "values": {"Debye temperature": 370}, "minus_measured": {"Debye temperature": 30}, "vCPU_hours": 0.31, "longest_run": "Our DFT code, RPBE relaxation in a fixed cell for the elastic constants (6 atoms, 13×13×13 k-mesh, spin-polarised, 3 steps): 31 s on 16 vCPUs (AMD EPYC)"}], "GGAs with dispersion forces": [{"method": "BEEF-vdW, from the elastic constants", "program": "VASP 6.6.1", "structure_from": "BEEF-vdW", "calculation": "Christoffel's equation for sound", "magnetic_order_of_its_ground_state": "ferromagnetic", "values": {"Debye temperature": 371}, "minus_measured": {"Debye temperature": 31}}, {"method": "optB86b-vdW, from the elastic constants", "program": "VASP 6.6.1", "structure_from": "optB86b-vdW", "calculation": "Christoffel's equation for sound", "magnetic_order_of_its_ground_state": "ferromagnetic", "values": {"Debye temperature": 374}, "minus_measured": {"Debye temperature": 34}}, {"method": "optB88-vdW, from the elastic constants", "program": "VASP 6.6.1", "structure_from": "optB88-vdW", "calculation": "Christoffel's equation for sound", "magnetic_order_of_its_ground_state": "ferromagnetic", "values": {"Debye temperature": 361}, "minus_measured": {"Debye temperature": 21}}, {"method": "PBE+D3, from the elastic constants", "program": "our DFT code", "structure_from": "PBE+D3", "calculation": "Christoffel's equation for sound", "magnetic_order_of_its_ground_state": "ferromagnetic", "values": {"Debye temperature": 396}, "minus_measured": {"Debye temperature": 56}, "vCPU_hours": 0.63, "longest_run": "Our DFT code, PBE+D3 relaxation in a fixed cell for the elastic constants (6 atoms, 13×13×13 k-mesh, spin-polarised, 3 steps): 87 s on 16 vCPUs (AMD EPYC)"}, {"method": "rev-vdW-DF2, from the elastic constants", "program": "VASP 6.6.1", "structure_from": "rev-vdW-DF2", "calculation": "Christoffel's equation for sound", "magnetic_order_of_its_ground_state": "ferromagnetic", "values": {"Debye temperature": 370}, "minus_measured": {"Debye temperature": 30}}, {"method": "revPBE+D3, from the elastic constants", "program": "our DFT code", "structure_from": "revPBE+D3", "calculation": "Christoffel's equation for sound", "magnetic_order_of_its_ground_state": "ferromagnetic", "values": {"Debye temperature": 412}, "minus_measured": {"Debye temperature": 72}, "vCPU_hours": 0.3, "longest_run": "Our DFT code, revPBE+D3 relaxation in a fixed cell for the elastic constants (6 atoms, 13×13×13 k-mesh, spin-polarised, 3 steps): 31 s on 16 vCPUs (AMD EPYC)"}, {"method": "rVV10, from the elastic constants", "program": "VASP 6.6.1", "structure_from": "rVV10", "calculation": "Christoffel's equation for sound", "magnetic_order_of_its_ground_state": "ferromagnetic", "values": {"Debye temperature": 367}, "minus_measured": {"Debye temperature": 27}}, {"method": "vdW-DF-cx, from the elastic constants", "program": "VASP 6.6.1", "structure_from": "vdW-DF-cx", "calculation": "Christoffel's equation for sound", "magnetic_order_of_its_ground_state": "ferromagnetic", "values": {"Debye temperature": 381}, "minus_measured": {"Debye temperature": 41}}, {"method": "vdW-DF2, from the elastic constants", "program": "VASP 6.6.1", "structure_from": "vdW-DF2", "calculation": "Christoffel's equation for sound", "magnetic_order_of_its_ground_state": "ferromagnetic", "values": {"Debye temperature": 322}, "minus_measured": {"Debye temperature": -18}}, {"method": "vdW-DF3-opt2, from the elastic constants", "program": "VASP 6.6.1", "structure_from": "vdW-DF3-opt2", "calculation": "Christoffel's equation for sound", "magnetic_order_of_its_ground_state": "ferromagnetic", "values": {"Debye temperature": 371}, "minus_measured": {"Debye temperature": 31}}], "meta-GGAs": [{"method": "LAK, from the elastic constants", "program": "VASP 6.6.1", "structure_from": "LAK", "calculation": "Christoffel's equation for sound", "magnetic_order_of_its_ground_state": "ferromagnetic", "values": {"Debye temperature": 403}, "minus_measured": {"Debye temperature": 63}}, {"method": "MS2, from the elastic constants", "program": "VASP 6.6.1", "structure_from": "MS2", "calculation": "Christoffel's equation for sound", "magnetic_order_of_its_ground_state": "ferromagnetic", "notes": ["In our tests on magnetic metals, MS2's runs in VASP on one structure settled in states up to 0.17 eV per atom apart."], "values": {"Debye temperature": 404}, "minus_measured": {"Debye temperature": 64}}, {"method": "revTPSS, from the elastic constants", "program": "VASP 6.6.1", "structure_from": "revTPSS", "calculation": "Christoffel's equation for sound", "magnetic_order_of_its_ground_state": "ferromagnetic", "values": {"Debye temperature": 397}, "minus_measured": {"Debye temperature": 57}}, {"method": "r²SCAN+D3, from the elastic constants", "program": "our DFT code", "structure_from": "r²SCAN+D3", "calculation": "Christoffel's equation for sound", "magnetic_order_of_its_ground_state": "ferromagnetic", "values": {"Debye temperature": 416}, "minus_measured": {"Debye temperature": 76}, "vCPU_hours": 1.1, "longest_run": "Our DFT code, r²SCAN+D3 relaxation in a fixed cell for the elastic constants (6 atoms, 13×13×13 k-mesh, spin-polarised, 3 steps): 2.0 min on 16 vCPUs (Intel Xeon)"}, {"method": "r²SCAN+D4, from the elastic constants", "program": "our DFT code", "structure_from": "r²SCAN+D4", "calculation": "Christoffel's equation for sound", "magnetic_order_of_its_ground_state": "ferromagnetic", "values": {"Debye temperature": 410}, "minus_measured": {"Debye temperature": 70}, "vCPU_hours": 0.59, "longest_run": "Our DFT code, r²SCAN+D4 relaxation in a fixed cell for the elastic constants (6 atoms, 13×13×13 k-mesh, spin-polarised, 3 steps): 61 s on 16 vCPUs (AMD EPYC)"}, {"method": "r²SCAN+rVV10, from the elastic constants", "program": "our DFT code", "structure_from": "r²SCAN+rVV10", "calculation": "Christoffel's equation for sound", "magnetic_order_of_its_ground_state": "ferromagnetic", "values": {"Debye temperature": 412}, "minus_measured": {"Debye temperature": 72}, "vCPU_hours": 0.93, "longest_run": "Our DFT code, r²SCAN+rVV10 relaxation in a fixed cell for the elastic constants (6 atoms, 13×13×13 k-mesh, spin-polarised, 3 steps): 2.1 min on 16 vCPUs (Intel Xeon)"}, {"method": "r²SCAN, from the elastic constants", "program": "our DFT code", "structure_from": "r²SCAN", "calculation": "Christoffel's equation for sound", "magnetic_order_of_its_ground_state": "ferromagnetic", "values": {"Debye temperature": 406}, "minus_measured": {"Debye temperature": 66}, "vCPU_hours": 1.1, "longest_run": "Our DFT code, r²SCAN relaxation in a fixed cell for the elastic constants (6 atoms, 13×13×13 k-mesh, spin-polarised, 3 steps): 2.0 min on 16 vCPUs (AMD EPYC)"}, {"method": "r²SCAN, from the elastic constants", "program": "VASP 6.6.1", "structure_from": "r²SCAN", "calculation": "Christoffel's equation for sound", "magnetic_order_of_its_ground_state": "ferromagnetic", "values": {"Debye temperature": 405}, "minus_measured": {"Debye temperature": 65}}, {"method": "SCAN, from the elastic constants", "program": "VASP 6.6.1", "structure_from": "SCAN", "calculation": "Christoffel's equation for sound", "magnetic_order_of_its_ground_state": "ferromagnetic", "values": {"Debye temperature": 414}, "minus_measured": {"Debye temperature": 74}}], "hybrid functionals": [{"method": "B3LYP, from the polycrystal's moduli", "program": "our DFT code", "structure_from": "B3LYP", "calculation": "small strains in a hybrid", "magnetic_order_of_its_ground_state": "ferromagnetic", "notes": ["With unscreened exchange a metal's shear constants may be further off."], "caution": "Some of these results are doubtful; see the notes after them.", "values": {"Debye temperature": 375}, "minus_measured": {"Debye temperature": 35}, "vCPU_hours": 4.5, "longest_run": "Our DFT code, B3LYP single point for the elastic constants (6 atoms, 6×6×6 k-mesh, spin-polarised): 3.5 min on 16 vCPUs (AMD EPYC)", "notes_on_the_results": {"notes": ["Our DFT code strained the relaxed crystal in B3LYP. Its largest moment is 0.65 μB. Its stresses are corrected for a coarse k-mesh by runs of r²SCAN.", "With 216 k-points on the coarse mesh in place of 125, the bulk and shear moduli are 97.8 and 60.1 GPa, and single strains' stiffnesses move by up to 4%."]}}, {"method": "HSE06+D3, from the polycrystal's moduli", "program": "our DFT code", "structure_from": "HSE06+D3", "calculation": "small strains in HSE06", "magnetic_order_of_its_ground_state": "ferromagnetic", "caution": "Some of these results are doubtful; see the notes after them.", "values": {"Debye temperature": 435}, "minus_measured": {"Debye temperature": 95}, "vCPU_hours": 2.7, "longest_run": "Our DFT code, HSE06+D3 relaxation in a fixed cell for the elastic constants (6 atoms, 5×5×5 k-mesh, spin-polarised, 3 steps): 2.2 min on 16 vCPUs (Intel Xeon)", "notes_on_the_results": {"notes": ["Our DFT code strained the relaxed crystal in HSE06+D3. Its largest moment is 0.67 μB. Its stresses are corrected for a coarse k-mesh by runs of r²SCAN+rVV10.", "With 216 k-points on the coarse mesh in place of 125, the bulk and shear moduli are 121 and 85.5 GPa, and single strains' stiffnesses move by up to 1%."]}}, {"method": "HSE06, from the polycrystal's moduli", "program": "our DFT code", "structure_from": "HSE06", "calculation": "small strains in HSE06", "magnetic_order_of_its_ground_state": "ferromagnetic", "caution": "Some of these results are doubtful; see the notes after them.", "values": {"Debye temperature": 405}, "minus_measured": {"Debye temperature": 65}, "vCPU_hours": 3.3, "longest_run": "Our DFT code, HSE06 relaxation in a fixed cell for the elastic constants (6 atoms, 5×5×5 k-mesh, spin-polarised, 3 steps): 3.0 min on 16 vCPUs (Intel Xeon)", "notes_on_the_results": {"notes": ["Our DFT code strained the relaxed crystal in HSE06. Its largest moment is 0.72 μB. Its stresses are corrected for a coarse k-mesh by runs of r²SCAN.", "With 216 k-points on the coarse mesh in place of 125, the bulk and shear moduli are 106 and 72.7 GPa, and single strains' stiffnesses move by up to 2%."]}}, {"method": "HSEsol, from the polycrystal's moduli", "program": "our DFT code", "structure_from": "HSEsol", "calculation": "small strains in a hybrid", "magnetic_order_of_its_ground_state": "ferromagnetic", "caution": "Some of these results are doubtful; see the notes after them.", "values": {"Debye temperature": 416}, "minus_measured": {"Debye temperature": 76}, "vCPU_hours": 3.3, "longest_run": "Our DFT code, HSEsol single point for the elastic constants (6 atoms, 6×6×6 k-mesh, spin-polarised): 2.4 min on 16 vCPUs (Intel Xeon)", "notes_on_the_results": {"notes": ["Our DFT code strained the relaxed crystal in HSEsol. Its largest moment is 0.66 μB. Its stresses are corrected for a coarse k-mesh by runs of r²SCAN.", "With 216 k-points on the coarse mesh in place of 125, the bulk and shear moduli are 115 and 76.9 GPa, and single strains' stiffnesses move by up to 1%."]}}, {"method": "PBE0, from the polycrystal's moduli", "program": "our DFT code", "structure_from": "PBE0", "calculation": "small strains in a hybrid", "magnetic_order_of_its_ground_state": "ferromagnetic", "notes": ["Our DFT code strained the relaxed crystal in PBE0. Its largest moment is 0.65 μB. Its stresses are corrected for a coarse k-mesh by runs of r²SCAN.", "With unscreened exchange a metal's shear constants may be further off."], "caution": "Some of these results are doubtful; see the notes after them.", "values": {"Debye temperature": 411}, "minus_measured": {"Debye temperature": 71}, "vCPU_hours": 3.7, "longest_run": "Our DFT code, PBE0 relaxation in a fixed cell for the elastic constants (6 atoms, 5×5×5 k-mesh, spin-polarised, 4 steps): 2.7 min on 16 vCPUs (Intel Xeon)", "notes_on_the_results": {"notes": ["With 216 k-points on the coarse mesh in place of 125, the bulk and shear moduli are 108 and 76.0 GPa, and single strains' stiffnesses move by up to 2%."]}}, {"method": "r²SCANh, from the polycrystal's moduli", "program": "our DFT code", "structure_from": "r²SCANh", "calculation": "small strains in a hybrid", "magnetic_order_of_its_ground_state": "ferromagnetic", "notes": ["With unscreened exchange a metal's shear constants may be further off."], "caution": "Some of these results are doubtful; see the notes after them.", "values": {"Debye temperature": 414}, "minus_measured": {"Debye temperature": 74}, "vCPU_hours": 4.1, "longest_run": "Our DFT code, r²SCANh relaxation in a fixed cell for the elastic constants (6 atoms, 5×5×5 k-mesh, spin-polarised, 3 steps): 3.0 min on 16 vCPUs (Intel Xeon)", "notes_on_the_results": {"notes": ["Our DFT code strained the relaxed crystal in r²SCANh. Its largest moment is 0.69 μB. Its stresses are corrected for a coarse k-mesh by runs of r²SCAN.", "With 216 k-points on the coarse mesh in place of 125, the bulk and shear moduli are 114 and 77.4 GPa, and single strains' stiffnesses move by up to 3%."]}}]}, "without_a_value": [{"methods": ["small strains in a hybrid, on r²SCAN0 in our DFT code"], "why": "It ran, and gave no value of this that we count. Its report says: There are no reliable elastic constants in r²SCAN0. A strained cell lies 1.2 meV per atom lower than it would if its stress were linear in the strain, so the stresses give no reliable elastic constants. That can happen where a strain lets an open shell's orbitals or spins settle into another state, or where the crystal is near an instability."}, {"methods": ["Christoffel's equation for sound, on AM05 in VASP", "Christoffel's equation for sound, on OFR2 in VASP"], "why": "Our set-up doesn't run it: It has no ground state to start from. The electrons did not reach self-consistency."}], "notes_on_the_results": {"notes_on_several_methods": [{"methods": ["B3LYP, from the polycrystal's moduli", "HSE06+D3, from the polycrystal's moduli", "HSE06, from the polycrystal's moduli", "HSEsol, from the polycrystal's moduli", "PBE0, from the polycrystal's moduli", "r²SCANh, from the polycrystal's moduli"], "note": "r²SCAN has next to no gap there, so that correction is rough."}]}}